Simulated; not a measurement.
{"formula": "CaTe2O5", "space_group": "P2_1/c", "property": "cell", "units": {"volume": "Å³ per atom", "a": "Å", "b": "Å", "c": "Å", "β": "degrees"}, "notes": ["The measured volume is a single paper's, mostly at room temperature, and other papers' can differ from it by 1 or 2%.", "A calculated cell leaves out zero-point and thermal expansion, unless its method names them.", "The starting structure is a measured one from the Crystallography Open Database, with 32 atoms in the primitive cell.", "The measured cell has been carried to the calculated one's setting, which needn't be its paper's.", "A method without structure_from relaxed the crystal itself. Its time sums all of its runs on this crystal, with any search of magnetic orders. A method with structure_from starts from that ground state, whose runs its time leaves out, and so does one with relaxed_again_from, which then relaxes the crystal by its own method. Runs on elements and free atoms, which many crystals share, are mostly left out too. Machines differ, so like runs' times can differ severalfold. K-points are counted before symmetry."], "measured": [{"quantity": "volume", "value": 16.87, "conditions": "at an unlisted temperature", "source": "Weil and Stöger, Acta Crystallographica C, 2008; COD 2016767"}, {"quantity": "a", "value": 9.382, "conditions": "at an unlisted temperature", "source": "Weil and Stöger, Acta Crystallographica C, 2008; COD 2016767"}, {"quantity": "b", "value": 5.709, "conditions": "at an unlisted temperature", "source": "Weil and Stöger, Acta Crystallographica C, 2008; COD 2016767"}, {"quantity": "c", "value": 11.132, "conditions": "at an unlisted temperature", "source": "Weil and Stöger, Acta Crystallographica C, 2008; COD 2016767"}, {"quantity": "β", "value": 115.11, "conditions": "at an unlisted temperature", "source": "Weil and Stöger, Acta Crystallographica C, 2008; COD 2016767"}], "calculated": {"the local density approximation": [{"method": "LDA", "program": "dft", "values": {"volume": 15.7, "a": 9.199, "b": 5.546, "c": 10.874, "β": 115.14}, "minus_measured": {"volume": -1.17, "a": -0.183, "b": -0.163, "c": -0.258, "β": 0.03}, "volume_above_measured_percent": -7.0, "vCPU_hours": 0.56, "longest_run": "LDA relaxation (32 atoms, 24 k-points, 9 steps): 44 s on 16 vCPUs (AMD EPYC)"}], "GGAs": [{"method": "BLYP", "program": "dft", "values": {"volume": 19.74, "a": 10.008, "b": 6.083, "c": 11.223, "β": 112.43}, "minus_measured": {"volume": 2.87, "a": 0.626, "b": 0.374, "c": 0.091, "β": -2.68}, "volume_above_measured_percent": 17.0, "vCPU_hours": 0.52, "longest_run": "BLYP single point (32 atoms, 16 k-points, spin-polarised): 48 s on 4 vCPUs (Intel Xeon)"}, {"method": "PBE", "program": "dft", "values": {"volume": 18.16, "a": 9.673, "b": 5.878, "c": 11.195, "β": 114.08}, "minus_measured": {"volume": 1.29, "a": 0.291, "b": 0.169, "c": 0.063, "β": -1.03}, "volume_above_measured_percent": 7.6, "vCPU_hours": 0.43, "longest_run": "PBE single point (32 atoms, 16 k-points, spin-polarised): 41 s on 4 vCPUs (Intel Xeon)"}, {"method": "PBEsol", "program": "dft", "values": {"volume": 16.74, "a": 9.403, "b": 5.693, "c": 11.032, "β": 114.88}, "minus_measured": {"volume": -0.13, "a": 0.021, "b": -0.016, "c": -0.1, "β": -0.23}, "volume_above_measured_percent": -0.8, "vCPU_hours": 0.54, "longest_run": "PBEsol single point with band energies (32 atoms, 24 k-points, bands at 56 k-points): 55 s on 16 vCPUs (AMD EPYC)"}, {"method": "revPBE", "program": "dft", "values": {"volume": 19.71, "a": 9.984, "b": 6.089, "c": 11.231, "β": 112.54}, "minus_measured": {"volume": 2.84, "a": 0.602, "b": 0.38, "c": 0.099, "β": -2.57}, "volume_above_measured_percent": 16.8, "vCPU_hours": 0.55, "longest_run": "revPBE single point (32 atoms, 16 k-points, spin-polarised): 47 s on 4 vCPUs (Intel Xeon)"}, {"method": "RPBE", "program": "dft", "values": {"volume": 20.1, "a": 10.05, "b": 6.142, "c": 11.254, "β": 112.21}, "minus_measured": {"volume": 3.23, "a": 0.668, "b": 0.433, "c": 0.122, "β": -2.9}, "volume_above_measured_percent": 19.1, "vCPU_hours": 0.6, "longest_run": "RPBE single point (32 atoms, 16 k-points, spin-polarised): 42 s on 4 vCPUs (Intel Xeon)"}], "GGAs with dispersion forces": [{"method": "PBE+D3", "program": "dft", "values": {"volume": 16.81, "a": 9.418, "b": 5.688, "c": 11.107, "β": 115.28}, "minus_measured": {"volume": -0.06, "a": 0.036, "b": -0.021, "c": -0.025, "β": 0.17}, "volume_above_measured_percent": -0.4, "vCPU_hours": 0.56, "longest_run": "PBE+D3 relaxation (32 atoms, 16 k-points, 9 steps): 44 s on 16 vCPUs (AMD EPYC)"}, {"method": "revPBE+D3", "program": "dft", "values": {"volume": 16.64, "a": 9.39, "b": 5.657, "c": 11.122, "β": 115.64}, "minus_measured": {"volume": -0.23, "a": 0.008, "b": -0.052, "c": -0.01, "β": 0.53}, "volume_above_measured_percent": -1.3, "vCPU_hours": 0.35, "longest_run": "revPBE+D3 single point (32 atoms, 16 k-points, spin-polarised): 39 s on 4 vCPUs (Intel Xeon)"}], "meta-GGAs": [{"method": "r²SCAN", "program": "dft", "values": {"volume": 17.09, "a": 9.469, "b": 5.735, "c": 11.093, "β": 114.76}, "minus_measured": {"volume": 0.22, "a": 0.087, "b": 0.026, "c": -0.039, "β": -0.35}, "volume_above_measured_percent": 1.3, "vCPU_hours": 0.67, "longest_run": "r²SCAN relaxation (32 atoms, 16 k-points, 8 steps): 57 s on 16 vCPUs (AMD EPYC)"}, {"method": "r²SCAN+D3", "program": "dft", "values": {"volume": 16.59, "a": 9.386, "b": 5.661, "c": 11.035, "β": 115.12}, "minus_measured": {"volume": -0.28, "a": 0.004, "b": -0.048, "c": -0.097, "β": 0.01}, "volume_above_measured_percent": -1.7, "vCPU_hours": 0.61, "longest_run": "r²SCAN+D3 relaxation (32 atoms, 16 k-points, 10 steps): 41 s on 16 vCPUs (Intel Xeon)"}, {"method": "r²SCAN+D4", "program": "dft", "values": {"volume": 16.69, "a": 9.402, "b": 5.677, "c": 11.042, "β": 115.04}, "minus_measured": {"volume": -0.18, "a": 0.02, "b": -0.032, "c": -0.09, "β": -0.07}, "volume_above_measured_percent": -1.1, "vCPU_hours": 0.66, "longest_run": "r²SCAN+D4 single point with band energies (32 atoms, 24 k-points, bands at 56 k-points): 59 s on 16 vCPUs (AMD EPYC)"}, {"method": "r²SCAN+rVV10", "program": "dft", "values": {"volume": 16.52, "a": 9.366, "b": 5.649, "c": 11.037, "β": 115.16}, "minus_measured": {"volume": -0.35, "a": -0.016, "b": -0.06, "c": -0.095, "β": 0.05}, "volume_above_measured_percent": -2.1, "vCPU_hours": 0.68, "longest_run": "r²SCAN+rVV10 relaxation (32 atoms, 16 k-points, 10 steps): 67 s on 16 vCPUs (AMD EPYC)"}], "hybrid functionals": [{"method": "B3LYP", "program": "dft", "values": {"volume": 18.59, "a": 9.791, "b": 5.953, "c": 11.118, "β": 113.34}, "minus_measured": {"volume": 1.72, "a": 0.409, "b": 0.244, "c": -0.014, "β": -1.77}, "volume_above_measured_percent": 10.2, "vCPU_hours": 1.4, "longest_run": "B3LYP relaxation (32 atoms, 9 k-points, 8 steps): 93 s on 16 vCPUs (AMD EPYC)"}, {"method": "HSE06", "program": "dft", "values": {"volume": 17.49, "a": 9.556, "b": 5.808, "c": 11.063, "β": 114.26}, "minus_measured": {"volume": 0.62, "a": 0.174, "b": 0.099, "c": -0.069, "β": -0.85}, "volume_above_measured_percent": 3.7, "vCPU_hours": 1.7, "longest_run": "HSE06 relaxation (32 atoms, 9 k-points, 8 steps): 2.2 min on 16 vCPUs (Intel Xeon)"}, {"method": "HSE06+D3", "program": "dft", "values": {"volume": 16.15, "a": 9.313, "b": 5.606, "c": 10.944, "β": 115.24}, "minus_measured": {"volume": -0.72, "a": -0.069, "b": -0.103, "c": -0.188, "β": 0.13}, "volume_above_measured_percent": -4.3, "vCPU_hours": 1.4, "longest_run": "HSE06+D3 relaxation (32 atoms, 9 k-points, 9 steps): 75 s on 16 vCPUs (AMD EPYC)"}, {"method": "HSEsol", "program": "dft", "values": {"volume": 16.59, "a": 9.381, "b": 5.684, "c": 10.957, "β": 114.69}, "minus_measured": {"volume": -0.28, "a": -0.001, "b": -0.025, "c": -0.175, "β": -0.42}, "volume_above_measured_percent": -1.7, "vCPU_hours": 4.1, "longest_run": "HSEsol relaxation (32 atoms, 9 k-points, 7 steps): 11 min on 16 vCPUs (Intel Xeon)"}, {"method": "PBE0", "program": "dft", "values": {"volume": 17.47, "a": 9.552, "b": 5.805, "c": 11.062, "β": 114.27}, "minus_measured": {"volume": 0.6, "a": 0.17, "b": 0.096, "c": -0.07, "β": -0.84}, "volume_above_measured_percent": 3.6, "vCPU_hours": 1.4, "longest_run": "PBE0 relaxation (32 atoms, 9 k-points, 10 steps): 82 s on 16 vCPUs (AMD EPYC)"}, {"method": "r²SCAN0", "program": "dft", "values": {"volume": 16.87, "a": 9.426, "b": 5.718, "c": 11.021, "β": 114.68}, "minus_measured": {"volume": 0.0, "a": 0.044, "b": 0.009, "c": -0.111, "β": -0.43}, "volume_above_measured_percent": 0.0, "vCPU_hours": 1.7, "longest_run": "r²SCAN0 relaxation (32 atoms, 9 k-points, 10 steps): 2.9 min on 16 vCPUs (AMD EPYC)"}, {"method": "r²SCANh", "program": "dft", "values": {"volume": 17.02, "a": 9.448, "b": 5.729, "c": 11.067, "β": 114.65}, "minus_measured": {"volume": 0.15, "a": 0.066, "b": 0.02, "c": -0.065, "β": -0.46}, "volume_above_measured_percent": 0.8, "vCPU_hours": 1.4, "longest_run": "r²SCAN relaxation (32 atoms, 16 k-points, 8 steps): 57 s on 16 vCPUs (AMD EPYC)"}]}}